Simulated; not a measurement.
{"formula": "SiC", "space_group": "F-43m", "property": "permittivity and refractive index", "units": {}, "notes": ["A static permittivity can change greatly with temperature where a phonon is soft.", "An index that is measured with visible or near-infrared light lies above its long-wavelength limit, and the more so the nearer the light is to the gap.", "The starting structure is a measured one from the Crystallography Open Database, with 2 atoms in the primitive cell.", "A method without structure_from relaxed the crystal itself. Its time sums all of its runs on this crystal, with any search of magnetic orders. A method with structure_from starts from that ground state, whose runs its time leaves out, and so does one with relaxed_again_from, which then relaxes the crystal by its own method. Runs on elements and free atoms, which many crystals share, are mostly left out too. Machines differ, so like runs' times can differ severalfold. K-points are counted before symmetry."], "caution": "Some of these results are doubtful; see the notes after them.", "measured": [{"quantity": "static permittivity", "value": 9.72, "source": "quoted by Leveillee et al., arXiv:2301.02323, 2023"}, {"quantity": "electronic permittivity", "value": 6.52, "source": "quoted by Leveillee et al., arXiv:2301.02323, 2023"}, {"quantity": "refractive index", "value": 2.554, "conditions": "roughly, in the long-wavelength limit, extrapolated from 467–691 nm, at 300 K", "source": "quoted by the Ioffe Institute's archive of semiconductors"}], "calculated": {"the local density approximation": [{"method": "LDA", "program": "our DFT code", "structure_from": "LDA", "calculation": "the dielectric response", "qualified_as": {"refractive index": "of the electrons alone, at long wavelengths"}, "caution": "Some of these results are doubtful; see the notes after them.", "values": {"static permittivity": 10.3, "electronic permittivity": 6.92, "refractive index": 2.63}, "minus_measured": {"static permittivity": 0.6, "electronic permittivity": 0.4, "refractive index": 0.08}, "vCPU_hours": 0.0056, "longest_run": "Our DFT code, LDA DFPT Γ-point phonons, permittivity and Born charges with their ground state (2 atoms, 432 k-points, 576-point k-mesh for the field's response in a reduced basis): 5 s on 4 vCPUs (Intel Xeon)"}], "GGAs": [{"method": "BLYP", "program": "our DFT code", "structure_from": "BLYP", "calculation": "the dielectric response", "qualified_as": {"refractive index": "of the electrons alone, at long wavelengths"}, "caution": "Some of these results are doubtful; see the notes after them.", "values": {"static permittivity": 10.2, "electronic permittivity": 6.78, "refractive index": 2.6}, "minus_measured": {"static permittivity": 0.5, "electronic permittivity": 0.26, "refractive index": 0.05}, "vCPU_hours": 0.0067, "longest_run": "Our DFT code, BLYP DFPT Γ-point phonons, permittivity and Born charges with their ground state (2 atoms, 432 k-points, 576-point k-mesh for the field's response in a reduced basis): 6 s on 4 vCPUs (Intel Xeon)"}, {"method": "PBE", "program": "our DFT code", "structure_from": "PBE", "calculation": "the dielectric response", "qualified_as": {"refractive index": "of the electrons alone, at long wavelengths"}, "caution": "Some of these results are doubtful; see the notes after them.", "values": {"static permittivity": 10.4, "electronic permittivity": 7.0, "refractive index": 2.65}, "minus_measured": {"static permittivity": 0.7, "electronic permittivity": 0.48, "refractive index": 0.1}, "vCPU_hours": 0.0067, "longest_run": "Our DFT code, PBE DFPT Γ-point phonons, permittivity and Born charges with their ground state (2 atoms, 432 k-points, 576-point k-mesh for the field's response in a reduced basis): 6 s on 4 vCPUs (Intel Xeon)"}, {"method": "PBEsol", "program": "our DFT code", "structure_from": "PBEsol", "calculation": "the dielectric response", "qualified_as": {"refractive index": "of the electrons alone, at long wavelengths"}, "values": {"static permittivity": 10.4, "electronic permittivity": 7.06, "refractive index": 2.66}, "minus_measured": {"static permittivity": 0.7, "electronic permittivity": 0.54, "refractive index": 0.11}, "vCPU_hours": 0.0056, "longest_run": "Our DFT code, PBEsol DFPT Γ-point phonons, permittivity and Born charges with their ground state (2 atoms, 432 k-points, 576-point k-mesh for the field's response in a reduced basis): 5 s on 4 vCPUs (Intel Xeon)"}, {"method": "PBEsol", "program": "our DFT code", "structure_from": "r²SCAN", "calculation": "the electrons' response", "qualified_as": {"electronic permittivity": "on the structure from r²SCAN", "refractive index": "on the structure from r²SCAN, of the electrons alone, at long wavelengths"}, "values": {"electronic permittivity": 7.06, "refractive index": 2.66}, "minus_measured": {"electronic permittivity": 0.54, "refractive index": 0.11}, "vCPU_hours": 0.0056, "longest_run": "Our DFT code, PBEsol DFPT permittivity and Born charges with their ground state (2 atoms, 432 k-points, 576-point k-mesh for the field's response in a reduced basis): 4 s on 4 vCPUs (Intel Xeon)"}, {"method": "revPBE", "program": "our DFT code", "structure_from": "revPBE", "calculation": "the dielectric response", "qualified_as": {"refractive index": "of the electrons alone, at long wavelengths"}, "caution": "Some of these results are doubtful; see the notes after them.", "values": {"static permittivity": 10.4, "electronic permittivity": 7.03, "refractive index": 2.65}, "minus_measured": {"static permittivity": 0.7, "electronic permittivity": 0.51, "refractive index": 0.1}, "vCPU_hours": 0.0056, "longest_run": "Our DFT code, revPBE DFPT Γ-point phonons, permittivity and Born charges with their ground state (2 atoms, 432 k-points, 576-point k-mesh for the field's response in a reduced basis): 5 s on 4 vCPUs (Intel Xeon)"}, {"method": "RPBE", "program": "our DFT code", "structure_from": "RPBE", "calculation": "the dielectric response", "qualified_as": {"refractive index": "of the electrons alone, at long wavelengths"}, "caution": "Some of these results are doubtful; see the notes after them.", "values": {"static permittivity": 10.4, "electronic permittivity": 7.03, "refractive index": 2.65}, "minus_measured": {"static permittivity": 0.7, "electronic permittivity": 0.51, "refractive index": 0.1}, "vCPU_hours": 0.0056, "longest_run": "Our DFT code, RPBE DFPT Γ-point phonons, permittivity and Born charges with their ground state (2 atoms, 432 k-points, 576-point k-mesh for the field's response in a reduced basis): 5 s on 4 vCPUs (Intel Xeon)"}], "GGAs with dispersion forces": [{"method": "PBE+D3", "program": "our DFT code", "structure_from": "PBE+D3", "calculation": "the dielectric response", "qualified_as": {"refractive index": "of the electrons alone, at long wavelengths"}, "caution": "Some of these results are doubtful; see the notes after them.", "values": {"static permittivity": 10.3, "electronic permittivity": 6.94, "refractive index": 2.64}, "minus_measured": {"static permittivity": 0.6, "electronic permittivity": 0.42, "refractive index": 0.09}, "vCPU_hours": 0.0056, "longest_run": "Our DFT code, PBE+D3 DFPT Γ-point phonons, permittivity and Born charges with their ground state (2 atoms, 432 k-points, 576-point k-mesh for the field's response in a reduced basis): 5 s on 4 vCPUs (AMD EPYC)"}, {"method": "revPBE+D3", "program": "our DFT code", "structure_from": "revPBE+D3", "calculation": "the dielectric response", "qualified_as": {"refractive index": "of the electrons alone, at long wavelengths"}, "caution": "Some of these results are doubtful; see the notes after them.", "values": {"static permittivity": 10.2, "electronic permittivity": 6.91, "refractive index": 2.63}, "minus_measured": {"static permittivity": 0.5, "electronic permittivity": 0.39, "refractive index": 0.08}, "vCPU_hours": 0.0056, "longest_run": "Our DFT code, revPBE+D3 DFPT Γ-point phonons, permittivity and Born charges with their ground state (2 atoms, 432 k-points, 576-point k-mesh for the field's response in a reduced basis): 5 s on 4 vCPUs (Intel Xeon)"}], "meta-GGAs": [{"method": "r²SCAN", "program": "our DFT code", "structure_from": "r²SCAN", "calculation": "the dielectric response", "qualified_as": {"refractive index": "of the electrons alone, at long wavelengths"}, "values": {"static permittivity": 9.8, "electronic permittivity": 6.52, "refractive index": 2.55}, "minus_measured": {"static permittivity": 0.08, "electronic permittivity": 0.0, "refractive index": 0.0}, "vCPU_hours": 0.026, "longest_run": "Our DFT code, r²SCAN DFPT Γ-point phonons, permittivity and Born charges with their ground state (2 atoms, 432 k-points, 576-point k-mesh for the field's response in a reduced basis): 23 s on 4 vCPUs (Intel Xeon)"}, {"method": "r²SCAN", "program": "VASP 6.6.1", "structure_from": "r²SCAN", "calculation": "the dielectric response", "qualified_as": {"refractive index": "of the electrons alone, at long wavelengths"}, "notes": ["VASP calculated the response to a field from finite fields, and the vibrations at Γ from displacements in r²SCAN, for the crystal as our DFT code relaxed it."], "values": {"static permittivity": 9.73, "electronic permittivity": 6.49, "refractive index": 2.55}, "minus_measured": {"static permittivity": 0.01, "electronic permittivity": -0.03, "refractive index": 0.0}}, {"method": "r²SCAN", "program": "our DFT code", "structure_from": "r²SCAN+rVV10", "calculation": "the dielectric response", "qualified_as": {"refractive index": "of the electrons alone, at long wavelengths"}, "values": {"electronic permittivity": 6.51, "refractive index": 2.55}, "minus_measured": {"electronic permittivity": -0.01, "refractive index": 0.0}, "vCPU_hours": 0.029, "longest_run": "Our DFT code, r²SCAN DFPT permittivity and Born charges with their ground state (2 atoms, 432 k-points, 576-point k-mesh for the field's response in a reduced basis): 19 s on 4 vCPUs (Intel Xeon)", "time_is_shared_with": ["r²SCAN+rVV10"]}, {"method": "r²SCAN", "program": "our DFT code", "structure_from": "r²SCAN+D4", "calculation": "the dielectric response", "qualified_as": {"refractive index": "of the electrons alone, at long wavelengths"}, "values": {"electronic permittivity": 6.5, "refractive index": 2.55}, "minus_measured": {"electronic permittivity": -0.02, "refractive index": 0.0}, "vCPU_hours": 0.011, "longest_run": "Our DFT code, r²SCAN DFPT permittivity and Born charges with their ground state (2 atoms, 432 k-points, 576-point k-mesh for the field's response in a reduced basis): 6 s on 4 vCPUs (Intel Xeon)", "time_is_shared_with": ["r²SCAN+D4"]}, {"method": "r²SCAN with independent particles and r²SCAN's gap", "program": "our DFT code", "structure_from": "r²SCAN", "calculation": "an absorption spectrum", "values": {"electronic permittivity": 6.54}, "minus_measured": {"electronic permittivity": 0.02}, "vCPU_hours": 0.0033, "longest_run": "Our DFT code, r²SCAN single point with independent-particle optics (2 atoms, 9×9×9 k-mesh, 6 empty bands): 2 s on 4 vCPUs (Intel Xeon)", "time_is_shared_with": ["r²SCAN with independent particles and r²SCAN's gap, at 589 nm", "r²SCAN with independent particles and r²SCAN's gap, at long wavelengths"]}, {"method": "r²SCAN with independent particles and r²SCAN's gap, at 589 nm", "program": "our DFT code", "structure_from": "r²SCAN", "calculation": "an absorption spectrum", "qualified_as": {"refractive index": "not at the measured wavelength"}, "values": {"refractive index": 2.64}, "vCPU_hours": 0.0033, "longest_run": "Our DFT code, r²SCAN single point with independent-particle optics (2 atoms, 9×9×9 k-mesh, 6 empty bands): 2 s on 4 vCPUs (Intel Xeon)", "time_is_shared_with": ["r²SCAN with independent particles and r²SCAN's gap", "r²SCAN with independent particles and r²SCAN's gap, at long wavelengths"]}, {"method": "r²SCAN with independent particles and r²SCAN's gap, at long wavelengths", "program": "our DFT code", "structure_from": "r²SCAN", "calculation": "an absorption spectrum", "values": {"refractive index": 2.56}, "minus_measured": {"refractive index": 0.01}, "vCPU_hours": 0.0033, "longest_run": "Our DFT code, r²SCAN single point with independent-particle optics (2 atoms, 9×9×9 k-mesh, 6 empty bands): 2 s on 4 vCPUs (Intel Xeon)", "time_is_shared_with": ["r²SCAN with independent particles and r²SCAN's gap", "r²SCAN with independent particles and r²SCAN's gap, at 589 nm"]}, {"method": "r²SCAN+D3", "program": "our DFT code", "structure_from": "r²SCAN+D3", "calculation": "the dielectric response", "qualified_as": {"refractive index": "of the electrons alone, at long wavelengths"}, "values": {"static permittivity": 9.76, "electronic permittivity": 6.5, "refractive index": 2.55}, "minus_measured": {"static permittivity": 0.04, "electronic permittivity": -0.02, "refractive index": 0.0}, "vCPU_hours": 0.0089, "longest_run": "Our DFT code, r²SCAN+D3 DFPT Γ-point phonons, permittivity and Born charges with their ground state (2 atoms, 432 k-points, 576-point k-mesh for the field's response in a reduced basis): 8 s on 4 vCPUs (Intel Xeon)"}, {"method": "r²SCAN+D4", "program": "our DFT code", "structure_from": "r²SCAN+D4", "calculation": "the dielectric response", "values": {"static permittivity": 9.77}, "minus_measured": {"static permittivity": 0.05}, "vCPU_hours": 0.011, "longest_run": "Our DFT code, r²SCAN DFPT permittivity and Born charges with their ground state (2 atoms, 432 k-points, 576-point k-mesh for the field's response in a reduced basis): 6 s on 4 vCPUs (Intel Xeon)", "time_is_shared_with": ["r²SCAN"]}, {"method": "r²SCAN+rVV10", "program": "our DFT code", "structure_from": "r²SCAN+rVV10", "calculation": "the dielectric response", "values": {"static permittivity": 9.79}, "minus_measured": {"static permittivity": 0.07}, "vCPU_hours": 0.029, "longest_run": "Our DFT code, r²SCAN DFPT permittivity and Born charges with their ground state (2 atoms, 432 k-points, 576-point k-mesh for the field's response in a reduced basis): 19 s on 4 vCPUs (Intel Xeon)", "time_is_shared_with": ["r²SCAN"]}], "hybrid functionals": [{"method": "B3LYP", "program": "our DFT code", "structure_from": "B3LYP", "calculation": "the dielectric response", "qualified_as": {"refractive index": "of the electrons alone, at long wavelengths"}, "values": {"static permittivity": 9.44, "electronic permittivity": 6.19, "refractive index": 2.49}, "minus_measured": {"static permittivity": -0.28, "electronic permittivity": -0.33, "refractive index": -0.06}, "vCPU_hours": 0.16, "longest_run": "Our DFT code, B3LYP DFPT permittivity and Born charges with their ground state (2 atoms, 432 k-points): 18 s on 16 vCPUs (Intel Xeon)"}, {"method": "HSE06", "program": "our DFT code", "structure_from": "HSE06", "calculation": "the dielectric response", "qualified_as": {"refractive index": "of the electrons alone, at long wavelengths"}, "values": {"static permittivity": 9.6, "electronic permittivity": 6.37, "refractive index": 2.52}, "minus_measured": {"static permittivity": -0.12, "electronic permittivity": -0.15, "refractive index": -0.03}, "vCPU_hours": 0.52, "longest_run": "Our DFT code, HSE06 DFPT permittivity and Born charges with their ground state (2 atoms, 5×5×5 k-mesh, 6×6×6 k-mesh for the field's response in a reduced basis, 4×4×4 k-mesh for the exact exchange in that response): 1.8 min on 16 vCPUs (Intel Xeon)"}, {"method": "HSE06", "program": "our DFT code", "structure_from": "r²SCAN", "calculation": "the electrons' response", "qualified_as": {"electronic permittivity": "on the structure from r²SCAN", "refractive index": "on the structure from r²SCAN, of the electrons alone, at long wavelengths"}, "values": {"electronic permittivity": 6.39, "refractive index": 2.53}, "minus_measured": {"electronic permittivity": -0.13, "refractive index": -0.02}, "vCPU_hours": 0.058, "longest_run": "Our DFT code, HSE06 DFPT permittivity and Born charges with their ground state (2 atoms, 5×5×5 k-mesh, 6×6×6 k-mesh for the field's response in a reduced basis, 4×4×4 k-mesh for the exact exchange in that response): 7 s on 16 vCPUs (Intel Xeon)"}, {"method": "HSE06+D3", "program": "our DFT code", "structure_from": "HSE06+D3", "calculation": "the dielectric response", "qualified_as": {"refractive index": "of the electrons alone, at long wavelengths"}, "values": {"static permittivity": 9.5, "electronic permittivity": 6.32, "refractive index": 2.51}, "minus_measured": {"static permittivity": -0.22, "electronic permittivity": -0.2, "refractive index": -0.04}, "vCPU_hours": 0.089, "longest_run": "Our DFT code, HSE06+D3 DFPT Γ-point phonons with their ground state (2 atoms, 432 k-points): 9 s on 16 vCPUs (Intel Xeon)"}, {"method": "HSEsol", "program": "our DFT code", "structure_from": "HSEsol", "calculation": "the dielectric response", "qualified_as": {"refractive index": "of the electrons alone, at long wavelengths"}, "values": {"static permittivity": 9.61, "electronic permittivity": 6.39, "refractive index": 2.53}, "minus_measured": {"static permittivity": -0.11, "electronic permittivity": -0.13, "refractive index": -0.02}, "vCPU_hours": 0.093, "longest_run": "Our DFT code, HSEsol DFPT Γ-point phonons with their ground state (2 atoms, 432 k-points): 10 s on 16 vCPUs (Intel Xeon)"}, {"method": "PBE0", "program": "our DFT code", "structure_from": "PBE0", "calculation": "the dielectric response", "qualified_as": {"refractive index": "of the electrons alone, at long wavelengths"}, "values": {"static permittivity": 9.49, "electronic permittivity": 6.27, "refractive index": 2.5}, "minus_measured": {"static permittivity": -0.23, "electronic permittivity": -0.25, "refractive index": -0.05}, "vCPU_hours": 0.14, "longest_run": "Our DFT code, PBE0 DFPT permittivity and Born charges with their ground state (2 atoms, 432 k-points): 16 s on 16 vCPUs (Intel Xeon)"}, {"method": "r²SCAN with independent particles and HSE06's gap", "program": "our DFT code", "structure_from": "r²SCAN", "calculation": "an absorption spectrum", "values": {"electronic permittivity": 6.12}, "minus_measured": {"electronic permittivity": -0.4}, "vCPU_hours": 0.048, "longest_run": "Our DFT code, HSE06 single point with band energies (2 atoms, 432 k-points, bands at 1 k-point): 9 s on 16 vCPUs (Intel Xeon)", "time_is_shared_with": ["r²SCAN with independent particles and HSE06's gap, at 589 nm", "r²SCAN with independent particles and HSE06's gap, at long wavelengths"]}, {"method": "r²SCAN with independent particles and HSE06's gap, at 589 nm", "program": "our DFT code", "structure_from": "r²SCAN", "calculation": "an absorption spectrum", "qualified_as": {"refractive index": "not at the measured wavelength"}, "values": {"refractive index": 2.54}, "vCPU_hours": 0.048, "longest_run": "Our DFT code, HSE06 single point with band energies (2 atoms, 432 k-points, bands at 1 k-point): 9 s on 16 vCPUs (Intel Xeon)", "time_is_shared_with": ["r²SCAN with independent particles and HSE06's gap", "r²SCAN with independent particles and HSE06's gap, at long wavelengths"]}, {"method": "r²SCAN with independent particles and HSE06's gap, at long wavelengths", "program": "our DFT code", "structure_from": "r²SCAN", "calculation": "an absorption spectrum", "values": {"refractive index": 2.47}, "minus_measured": {"refractive index": -0.08}, "vCPU_hours": 0.048, "longest_run": "Our DFT code, HSE06 single point with band energies (2 atoms, 432 k-points, bands at 1 k-point): 9 s on 16 vCPUs (Intel Xeon)", "time_is_shared_with": ["r²SCAN with independent particles and HSE06's gap", "r²SCAN with independent particles and HSE06's gap, at 589 nm"]}, {"method": "r²SCAN0", "program": "our DFT code", "structure_from": "r²SCAN0", "calculation": "the dielectric response", "qualified_as": {"refractive index": "of the electrons alone, at long wavelengths"}, "values": {"static permittivity": 9.26, "electronic permittivity": 6.06, "refractive index": 2.46}, "minus_measured": {"static permittivity": -0.46, "electronic permittivity": -0.46, "refractive index": -0.09}, "vCPU_hours": 0.11, "longest_run": "Our DFT code, r²SCAN0 DFPT Γ-point phonons with their ground state (2 atoms, 432 k-points): 11 s on 16 vCPUs (Intel Xeon)"}, {"method": "r²SCANh", "program": "our DFT code", "structure_from": "r²SCANh", "calculation": "the dielectric response", "qualified_as": {"refractive index": "of the electrons alone, at long wavelengths"}, "values": {"static permittivity": 9.52, "electronic permittivity": 6.28, "refractive index": 2.51}, "minus_measured": {"static permittivity": -0.2, "electronic permittivity": -0.24, "refractive index": -0.04}, "vCPU_hours": 0.084, "longest_run": "Our DFT code, r²SCANh DFPT Γ-point phonons with their ground state (2 atoms, 432 k-points): 10 s on 16 vCPUs (Intel Xeon)"}], "GW and the Bethe–Salpeter equation": [{"method": "r²SCAN with independent particles and G₀W₀'s gap", "program": "our DFT code", "structure_from": "r²SCAN", "calculation": "an absorption spectrum", "values": {"electronic permittivity": 5.96}, "minus_measured": {"electronic permittivity": -0.56}, "vCPU_hours": 0.061, "longest_run": "Our DFT code, G₀W₀@r²SCAN quasiparticle energies with their ground state (2 atoms, 8×8×8 k-mesh, 51 bands, 100 eV screening cutoff): 17 s on 4 vCPUs (Intel Xeon)", "time_is_shared_with": ["r²SCAN with independent particles and G₀W₀'s gap, at 589 nm", "r²SCAN with independent particles and G₀W₀'s gap, at long wavelengths"]}, {"method": "r²SCAN with independent particles and G₀W₀'s gap, at 589 nm", "program": "our DFT code", "structure_from": "r²SCAN", "calculation": "an absorption spectrum", "qualified_as": {"refractive index": "not at the measured wavelength"}, "notes": ["A shift to G₀W₀'s gap, with no excitons to draw the absorption back down, tends to make the index and its dispersion too low, most where the gap is wide."], "values": {"refractive index": 2.5}, "vCPU_hours": 0.061, "longest_run": "Our DFT code, G₀W₀@r²SCAN quasiparticle energies with their ground state (2 atoms, 8×8×8 k-mesh, 51 bands, 100 eV screening cutoff): 17 s on 4 vCPUs (Intel Xeon)", "time_is_shared_with": ["r²SCAN with independent particles and G₀W₀'s gap", "r²SCAN with independent particles and G₀W₀'s gap, at long wavelengths"]}, {"method": "r²SCAN with independent particles and G₀W₀'s gap, at long wavelengths", "program": "our DFT code", "structure_from": "r²SCAN", "calculation": "an absorption spectrum", "notes": ["A shift to G₀W₀'s gap, with no excitons to draw the absorption back down, tends to make the index and its dispersion too low, most where the gap is wide."], "values": {"refractive index": 2.44}, "minus_measured": {"refractive index": -0.11}, "vCPU_hours": 0.061, "longest_run": "Our DFT code, G₀W₀@r²SCAN quasiparticle energies with their ground state (2 atoms, 8×8×8 k-mesh, 51 bands, 100 eV screening cutoff): 17 s on 4 vCPUs (Intel Xeon)", "time_is_shared_with": ["r²SCAN with independent particles and G₀W₀'s gap", "r²SCAN with independent particles and G₀W₀'s gap, at 589 nm"]}]}, "notes_on_the_results": {"notes_on_several_methods": [{"methods": ["LDA", "BLYP", "PBE", "PBEsol in our DFT code, on the structure from PBEsol", "revPBE", "RPBE", "PBE+D3", "revPBE+D3"], "note": "The k-mesh may be coarse for the vibrations. It wasn't refined further, since a small error in their forces would change the static permittivity by under 4%."}]}}